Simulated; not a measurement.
{"formula": "AgI", "space_group": "F-43m", "property": "cell", "units": {"volume": "Å³ per atom", "a": "Å"}, "notes": ["The measured volume is a single paper's, mostly at room temperature, and other papers' can differ from it by 1 or 2%.", "A calculated cell leaves out zero-point and thermal expansion, unless its method names them.", "The starting structure is a measured one from the Crystallography Open Database, with 2 atoms in the primitive cell.", "A method without structure_from relaxed the crystal itself. Its time sums all of its runs on this crystal, with any search of magnetic orders. A method with structure_from starts from that ground state, whose runs its time leaves out, and so does one with relaxed_again_from, which then relaxes the crystal by its own method. Runs on elements and free atoms, which many crystals share, are mostly left out too. Machines differ, so like runs' times can differ severalfold. K-points are counted before symmetry."], "measured": [{"quantity": "volume", "value": 34.31, "conditions": "at an unlisted temperature", "source": "Hull and Keen, Physical Review B, 1999; COD 9011693"}, {"quantity": "a", "value": 6.499, "conditions": "at an unlisted temperature", "source": "Hull and Keen, Physical Review B, 1999; COD 9011693"}], "calculated": {"the local density approximation": [{"method": "LDA", "program": "dft", "values": {"volume": 32.02, "a": 6.351}, "minus_measured": {"volume": -2.29, "a": -0.148}, "volume_above_measured_percent": -6.7, "vCPU_hours": 0.012, "longest_run": "LDA relaxation (2 atoms, 5×5×5 k-mesh, 5 steps): 3 s on 4 vCPUs (AMD EPYC)"}], "GGAs": [{"method": "BLYP", "program": "dft", "values": {"volume": 39.6, "a": 6.817}, "minus_measured": {"volume": 5.29, "a": 0.318}, "volume_above_measured_percent": 15.4, "vCPU_hours": 0.03, "longest_run": "BLYP relaxation (2 atoms, 5×5×5 k-mesh, 7 steps): 15 s on 4 vCPUs (Intel Xeon)"}, {"method": "PBE", "program": "dft", "values": {"volume": 36.39, "a": 6.628}, "minus_measured": {"volume": 2.08, "a": 0.129}, "volume_above_measured_percent": 6.1, "vCPU_hours": 0.014, "longest_run": "PBE single point (2 atoms, 5×5×5 k-mesh, spin-polarised): 4 s on 4 vCPUs (Intel Xeon)"}, {"method": "PBEsol", "program": "dft", "values": {"volume": 33.59, "a": 6.453}, "minus_measured": {"volume": -0.72, "a": -0.046}, "volume_above_measured_percent": -2.1, "vCPU_hours": 0.013, "longest_run": "PBEsol relaxation (2 atoms, 5×5×5 k-mesh, 7 steps): 3 s on 4 vCPUs (AMD EPYC)"}, {"method": "revPBE", "program": "dft", "values": {"volume": 38.39, "a": 6.747}, "minus_measured": {"volume": 4.08, "a": 0.248}, "volume_above_measured_percent": 11.9, "vCPU_hours": 0.012, "longest_run": "revPBE relaxation (2 atoms, 5×5×5 k-mesh, 7 steps): 4 s on 4 vCPUs (AMD EPYC)"}, {"method": "RPBE", "program": "dft", "values": {"volume": 39.17, "a": 6.792}, "minus_measured": {"volume": 4.86, "a": 0.293}, "volume_above_measured_percent": 14.2, "vCPU_hours": 0.014, "longest_run": "RPBE single point (2 atoms, 5×5×5 k-mesh, spin-polarised): 4 s on 4 vCPUs (Intel Xeon)"}], "GGAs with dispersion forces": [{"method": "PBE+D3", "program": "dft", "values": {"volume": 34.37, "a": 6.503}, "minus_measured": {"volume": 0.06, "a": 0.004}, "volume_above_measured_percent": 0.2, "vCPU_hours": 0.016, "longest_run": "PBE+D3 relaxation (2 atoms, 5×5×5 k-mesh, 5 steps): 8 s on 4 vCPUs (Intel Xeon)"}, {"method": "revPBE+D3", "program": "dft", "values": {"volume": 33.99, "a": 6.479}, "minus_measured": {"volume": -0.32, "a": -0.02}, "volume_above_measured_percent": -0.9, "vCPU_hours": 0.021, "longest_run": "revPBE+D3 relaxation (2 atoms, 5×5×5 k-mesh, 6 steps): 11 s on 4 vCPUs (Intel Xeon)"}], "meta-GGAs": [{"method": "r²SCAN", "program": "dft", "values": {"volume": 35.55, "a": 6.576}, "minus_measured": {"volume": 1.24, "a": 0.077}, "volume_above_measured_percent": 3.6, "vCPU_hours": 0.02, "longest_run": "r²SCAN relaxation (2 atoms, 5×5×5 k-mesh, 3 steps): 7 s on 4 vCPUs (Intel Xeon)"}, {"method": "r²SCAN+D3", "program": "dft", "values": {"volume": 34.75, "a": 6.526}, "minus_measured": {"volume": 0.44, "a": 0.027}, "volume_above_measured_percent": 1.3, "vCPU_hours": 0.016, "longest_run": "r²SCAN+D3 relaxation (2 atoms, 5×5×5 k-mesh, 6 steps): 4 s on 4 vCPUs (AMD EPYC)"}, {"method": "r²SCAN+D4", "program": "dft", "values": {"volume": 34.96, "a": 6.539}, "minus_measured": {"volume": 0.65, "a": 0.04}, "volume_above_measured_percent": 1.9, "vCPU_hours": 0.018, "longest_run": "r²SCAN+D4 relaxation (2 atoms, 5×5×5 k-mesh, 6 steps): 5 s on 4 vCPUs (AMD EPYC)"}, {"method": "r²SCAN+rVV10", "program": "dft", "values": {"volume": 34.61, "a": 6.518}, "minus_measured": {"volume": 0.3, "a": 0.019}, "volume_above_measured_percent": 0.9, "vCPU_hours": 0.033, "longest_run": "r²SCAN+rVV10 relaxation (2 atoms, 5×5×5 k-mesh, 7 steps): 12 s on 4 vCPUs (AMD EPYC)"}], "hybrid functionals": [{"method": "B3LYP", "program": "dft", "values": {"volume": 38.78, "a": 6.769}, "minus_measured": {"volume": 4.47, "a": 0.27}, "volume_above_measured_percent": 13.0, "vCPU_hours": 0.1, "longest_run": "B3LYP relaxation (2 atoms, 4×4×4 k-mesh, 3 steps): 14 s on 16 vCPUs (AMD EPYC)"}, {"method": "HSE06", "program": "dft", "values": {"volume": 36.34, "a": 6.625}, "minus_measured": {"volume": 2.03, "a": 0.126}, "volume_above_measured_percent": 5.9, "vCPU_hours": 0.097, "longest_run": "HSE06 relaxation (2 atoms, 4×4×4 k-mesh, 3 steps): 10 s on 16 vCPUs (AMD EPYC)"}, {"method": "HSE06+D3", "program": "dft", "values": {"volume": 33.83, "a": 6.468}, "minus_measured": {"volume": -0.48, "a": -0.031}, "volume_above_measured_percent": -1.4, "vCPU_hours": 0.11, "longest_run": "r²SCAN+rVV10 relaxation (2 atoms, 5×5×5 k-mesh, 7 steps): 12 s on 4 vCPUs (AMD EPYC)"}, {"method": "HSEsol", "program": "dft", "values": {"volume": 34.26, "a": 6.495}, "minus_measured": {"volume": -0.05, "a": -0.004}, "volume_above_measured_percent": -0.2, "vCPU_hours": 0.1, "longest_run": "HSEsol relaxation (2 atoms, 4×4×4 k-mesh, 4 steps): 11 s on 16 vCPUs (AMD EPYC)"}, {"method": "PBE0", "program": "dft", "values": {"volume": 36.27, "a": 6.62}, "minus_measured": {"volume": 1.96, "a": 0.121}, "volume_above_measured_percent": 5.7, "vCPU_hours": 0.13, "longest_run": "PBE0 relaxation (2 atoms, 4×4×4 k-mesh, 3 steps): 17 s on 16 vCPUs (AMD EPYC)"}, {"method": "r²SCAN0", "program": "dft", "values": {"volume": 35.84, "a": 6.594}, "minus_measured": {"volume": 1.53, "a": 0.095}, "volume_above_measured_percent": 4.5, "vCPU_hours": 0.081, "longest_run": "r²SCAN0 relaxation (2 atoms, 4×4×4 k-mesh, 3 steps): 10 s on 16 vCPUs (AMD EPYC)"}, {"method": "r²SCANh", "program": "dft", "values": {"volume": 35.76, "a": 6.589}, "minus_measured": {"volume": 1.45, "a": 0.09}, "volume_above_measured_percent": 4.2, "vCPU_hours": 0.076, "longest_run": "r²SCAN relaxation (2 atoms, 5×5×5 k-mesh, 3 steps): 7 s on 4 vCPUs (Intel Xeon)"}]}}